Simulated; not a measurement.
{"formula": "GaV4S8", "space_group": "F-43m", "property": "stiffness", "units": {"bulk modulus": "GPa"}, "notes": ["Crystals usually soften as they warm, so a modulus that is measured at room temperature tends to lie below the true one at 0 K.", "The starting structure is a measured one from the Crystallography Open Database, with 13 atoms in the primitive cell.", "Each ground state has the lowest of a few collinear magnetic orders, which needn't be the real crystal's.", "A method without structure_from relaxed the crystal itself. Its time sums all of its runs on this crystal, with any search of magnetic orders. A method with structure_from starts from that ground state, whose runs its time leaves out, and so does one with relaxed_again_from, which then relaxes the crystal by its own method. Runs on elements and free atoms, which many crystals share, are mostly left out too. Machines differ, so like runs' times can differ severalfold. K-points are counted before symmetry."], "notes_on_several_methods": [{"methods": ["PET-OMat, Reuss's bound at 300 K, on a structure that the potential relaxed and DFT didn't", "BLYP", "PBE", "revPBE", "RPBE", "vdW-DF2", "r²SCAN", "r²SCAN+D3", "r²SCAN+D4", "r²SCAN+rVV10", "SCAN"], "note": "The ground state's runs didn't search the filling of the open d or f shell, so a state of lower energy, perhaps with a gap, may have been missed."}], "measured": [{"quantity": "bulk modulus", "value": 116.3, "conditions": "at room temperature, by x-ray diffraction under pressure, on a single crystal", "source": "Wang et al., The Journal of Physical Chemistry C, 2021"}], "calculated": {"learned potentials": [{"method": "PET-OMat, Reuss's bound at 300 K, on a structure that the potential relaxed and DFT didn't", "program": "the learned potential PET-OMat", "relaxed_again_from": "r²SCAN", "calculation": "quasi-harmonic phonons in a learned potential", "values": {"bulk modulus": 61.1}, "details": {"bulk modulus": "and 64.4 at 0 K without vibrations"}, "minus_measured": {"bulk modulus": -55.2}, "vCPU_hours": 0.097, "longest_run": "The learned potential PET-OMat, relaxation, and quasi-harmonic phonons in supercells (13-atom unit cell): 73 s on 4 vCPUs (AMD EPYC)"}], "the local density approximation": [{"method": "LDA", "program": "our DFT code", "structure_from": "LDA", "calculation": "small strains", "values": {"bulk modulus": 98.1}, "minus_measured": {"bulk modulus": -18.2}, "vCPU_hours": 0.85, "longest_run": "Our DFT code, LDA relaxation in a fixed cell for the elastic constants (13 atoms, 10×10×10 k-mesh, 6 steps): 2.1 min on 16 vCPUs (Intel Xeon)"}], "GGAs": [{"method": "BLYP", "program": "our DFT code", "structure_from": "BLYP", "calculation": "small strains", "magnetic_order_of_its_ground_state": "ferromagnetic", "values": {"bulk modulus": 57.8}, "minus_measured": {"bulk modulus": -58.5}, "vCPU_hours": 5.0, "longest_run": "Our DFT code, BLYP relaxation in a fixed cell for the elastic constants (13 atoms, 10×10×10 k-mesh, spin-polarised, 7 steps): 9.6 min on 16 vCPUs (Intel Xeon)"}, {"method": "PBE", "program": "our DFT code", "structure_from": "PBE", "calculation": "small strains", "magnetic_order_of_its_ground_state": "ferromagnetic", "values": {"bulk modulus": 74.3}, "minus_measured": {"bulk modulus": -42.0}, "vCPU_hours": 3.3, "longest_run": "Our DFT code, PBE relaxation in a fixed cell for the elastic constants (13 atoms, 10×10×10 k-mesh, spin-polarised, 6 steps): 6.1 min on 16 vCPUs (Intel Xeon)"}, {"method": "PBEsol", "program": "our DFT code", "structure_from": "PBEsol", "calculation": "small strains", "values": {"bulk modulus": 89.9}, "minus_measured": {"bulk modulus": -26.4}, "vCPU_hours": 0.93, "longest_run": "Our DFT code, PBEsol relaxation in a fixed cell for the elastic constants (13 atoms, 10×10×10 k-mesh, 6 steps): 1.9 min on 16 vCPUs (Intel Xeon)"}, {"method": "revPBE", "program": "our DFT code", "structure_from": "revPBE", "calculation": "small strains", "magnetic_order_of_its_ground_state": "ferromagnetic", "values": {"bulk modulus": 67.3}, "minus_measured": {"bulk modulus": -49.0}, "vCPU_hours": 2.9, "longest_run": "Our DFT code, revPBE relaxation in a fixed cell for the elastic constants (13 atoms, 10×10×10 k-mesh, spin-polarised, 6 steps): 7.2 min on 16 vCPUs (Intel Xeon)"}, {"method": "RPBE", "program": "our DFT code", "structure_from": "RPBE", "calculation": "small strains", "magnetic_order_of_its_ground_state": "ferromagnetic", "values": {"bulk modulus": 65.0}, "minus_measured": {"bulk modulus": -51.3}, "vCPU_hours": 3.7, "longest_run": "Our DFT code, RPBE relaxation in a fixed cell for the elastic constants (13 atoms, 10×10×10 k-mesh, spin-polarised, 6 steps): 6.7 min on 16 vCPUs (Intel Xeon)"}], "GGAs with dispersion forces": [{"method": "vdW-DF2", "program": "VASP 6.6.1", "structure_from": "vdW-DF2", "calculation": "small strains", "magnetic_order_of_its_ground_state": "ferromagnetic", "values": {"bulk modulus": 63.5}, "minus_measured": {"bulk modulus": -52.8}}], "meta-GGAs": [{"method": "r²SCAN", "program": "our DFT code", "structure_from": "r²SCAN", "calculation": "small strains", "magnetic_order_of_its_ground_state": "ferromagnetic", "values": {"bulk modulus": 81.1}, "minus_measured": {"bulk modulus": -35.2}, "vCPU_hours": 4.9, "longest_run": "Our DFT code, r²SCAN relaxation in a fixed cell for the elastic constants (13 atoms, 10×10×10 k-mesh, spin-polarised, 9 steps): 12 min on 16 vCPUs (Intel Xeon)"}, {"method": "r²SCAN", "program": "VASP 6.6.1", "structure_from": "r²SCAN", "calculation": "small strains", "magnetic_order_of_its_ground_state": "ferromagnetic", "values": {"bulk modulus": 81.8}, "minus_measured": {"bulk modulus": -34.5}}, {"method": "r²SCAN+D3", "program": "our DFT code", "structure_from": "r²SCAN+D3", "calculation": "small strains", "magnetic_order_of_its_ground_state": "ferromagnetic", "values": {"bulk modulus": 86.8}, "minus_measured": {"bulk modulus": -29.5}, "vCPU_hours": 4.8, "longest_run": "Our DFT code, r²SCAN+D3 relaxation in a fixed cell for the elastic constants (13 atoms, 10×10×10 k-mesh, spin-polarised, 6 steps): 11 min on 16 vCPUs (Intel Xeon)"}, {"method": "r²SCAN+D4", "program": "our DFT code", "structure_from": "r²SCAN+D4", "calculation": "small strains", "magnetic_order_of_its_ground_state": "ferromagnetic", "values": {"bulk modulus": 85.0}, "minus_measured": {"bulk modulus": -31.3}, "vCPU_hours": 4.7, "longest_run": "Our DFT code, r²SCAN+D4 relaxation in a fixed cell for the elastic constants (13 atoms, 10×10×10 k-mesh, spin-polarised, 6 steps): 9.7 min on 16 vCPUs (Intel Xeon)"}, {"method": "r²SCAN+rVV10", "program": "our DFT code", "structure_from": "r²SCAN+rVV10", "calculation": "small strains", "magnetic_order_of_its_ground_state": "ferromagnetic", "values": {"bulk modulus": 86.2}, "minus_measured": {"bulk modulus": -30.1}, "vCPU_hours": 5.2, "longest_run": "Our DFT code, r²SCAN+rVV10 relaxation in a fixed cell for the elastic constants (13 atoms, 10×10×10 k-mesh, spin-polarised, 7 steps): 13 min on 16 vCPUs (Intel Xeon)"}, {"method": "SCAN", "program": "VASP 6.6.1", "structure_from": "SCAN", "calculation": "small strains", "magnetic_order_of_its_ground_state": "ferromagnetic", "values": {"bulk modulus": 80.4}, "minus_measured": {"bulk modulus": -35.9}}], "hybrid functionals": [{"method": "r²SCAN0", "program": "our DFT code", "structure_from": "r²SCAN0", "calculation": "small strains in a hybrid", "magnetic_order_of_its_ground_state": "ferromagnetic, undecided", "notes": ["Our DFT code strained the relaxed crystal in r²SCAN0. Its stresses aren't corrected for its coarse k-mesh, since we make no such correction for a magnetic insulator."], "values": {"bulk modulus": 65.1}, "minus_measured": {"bulk modulus": -51.2}, "vCPU_hours": 29, "longest_run": "Our DFT code, r²SCAN0 relaxation in a fixed cell for the elastic constants (26 atoms, 3×3×3 k-mesh, spin-polarised, 8 steps): 32 min on 16 vCPUs (Intel Xeon)", "notes_on_the_results": {"notes": ["Its relaxed structure has space group Pmn2_1."]}}]}, "without_a_value": [{"methods": ["AFQMC on the volume, on r²SCAN in our DFT code"], "why": "Our set-up doesn't run it: As it's set up here, AFQMC walks closed shells at one k-point, so it takes only an insulator without moments, and this crystal isn't one."}, {"methods": ["small strains, on revPBE+D3 in our DFT code"], "why": "It ran, and gave no value of this that we count. Its report says: Stiffness: no reliable result. A strained cell lies 2.1 meV per atom lower than it would if its stress were linear in the strain, so the stresses give no reliable elastic constants. That can happen where a strain lets an open shell's orbitals or spins settle into another state, or where the crystal is near an instability."}, {"methods": ["small strains, on AM05 in VASP"], "why": "It ran, and gave no value of this that we count. Its report says: Stiffness: no reliable result. A strained cell lies 0.5 meV per atom lower than it would if its stress were linear in the strain, so the stresses give no reliable elastic constants. That can happen where a strain lets an open shell's orbitals or spins settle into another state, or where the crystal is near an instability."}, {"methods": ["small strains, on BEEF-vdW in VASP"], "why": "It ran, and gave no value of this that we count. Its report says: Stiffness: no reliable result. The energy jumps in a strained cell, as it does where the electrons end in another state, so the stresses give no reliable elastic constants."}, {"methods": ["small strains, on rev-vdW-DF2 in VASP"], "why": "It ran, and gave no value of this that we count. Its report says: Stiffness: no reliable result. A strained cell lies 2.8 meV per atom lower than it would if its stress were linear in the strain, so the stresses give no reliable elastic constants. That can happen where a strain lets an open shell's orbitals or spins settle into another state, or where the crystal is near an instability."}, {"methods": ["small strains, on optB86b-vdW in VASP", "small strains, on vdW-DF3-opt2 in VASP"], "why": "It ran, and gave no value of this that we count. Its report says: Stiffness: no reliable result. A strained cell lies 2.4 meV per atom lower than it would if its stress were linear in the strain, so the stresses give no reliable elastic constants. That can happen where a strain lets an open shell's orbitals or spins settle into another state, or where the crystal is near an instability."}, {"methods": ["small strains, on optB88-vdW in VASP"], "why": "It ran, and gave no value of this that we count. Its report says: Stiffness: no reliable result. A strained cell lies 1.8 meV per atom higher than it would if its stress were linear in the strain, so the stresses give no reliable elastic constants. That can happen where a strain lets an open shell's orbitals or spins settle into another state, or where the crystal is near an instability."}, {"methods": ["small strains, on vdW-DF-cx in VASP"], "why": "It ran, and gave no value of this that we count. Its report says: Stiffness: no reliable result. A strained cell lies 2.0 meV per atom lower than it would if its stress were linear in the strain, so the stresses give no reliable elastic constants. That can happen where a strain lets an open shell's orbitals or spins settle into another state, or where the crystal is near an instability."}, {"methods": ["small strains, on rVV10 in VASP"], "why": "It ran, and gave no value of this that we count. Its report says: Stiffness: no reliable result. A strained cell lies 7.3 meV per atom lower than it would if its stress were linear in the strain, so the stresses give no reliable elastic constants. That can happen where a strain lets an open shell's orbitals or spins settle into another state, or where the crystal is near an instability."}, {"methods": ["small strains, on LAK in VASP"], "why": "It ran, and gave no value of this that we count. Its report says: Stiffness: a strain of about 2% moves atoms by up to 0.10 Å, which gains up to 26 meV per atom, so the crystal is unstable or nearly so, and there are no reliable elastic constants."}, {"methods": ["small strains, on PBE+D3 in our DFT code"], "why": "It ran, and gave no value of this that we count. Its report says: Stiffness: no reliable result. A strained cell lies 1.9 meV per atom lower than it would if its stress were linear in the strain, so the stresses give no reliable elastic constants. That can happen where a strain lets an open shell's orbitals or spins settle into another state, or where the crystal is near an instability."}, {"methods": ["small strains, on PBE+U in our DFT code"], "why": "It ran, and gave no value of this that we count. Its report says: Stiffness: no reliable result. The different strains' stresses disagree too much to give reliable elastic constants."}, {"methods": ["small strains in HSE06, on HSE06 in our DFT code"], "why": "It ran, and gave no value of this that we count. Its report says: There are no reliable elastic constants in HSE06. A strained cell lies 4.5 meV per atom lower than it would if its stress were linear in the strain, so the stresses give no reliable elastic constants. That can happen where a strain lets an open shell's orbitals or spins settle into another state, or where the crystal is near an instability."}, {"methods": ["small strains in HSE06, on HSE06+D3 in our DFT code"], "why": "It ran, and gave no value of this that we count. Its report says: There are no reliable elastic constants in HSE06+D3. A strained cell lies 5.5 meV per atom lower than it would if its stress were linear in the strain, so the stresses give no reliable elastic constants. That can happen where a strain lets an open shell's orbitals or spins settle into another state, or where the crystal is near an instability."}, {"methods": ["small strains in a hybrid, on HSEsol in our DFT code"], "why": "It ran, and gave no value of this that we count. Its report says: There are no reliable elastic constants in HSEsol. A strained cell lies 6.1 meV per atom lower than it would if its stress were linear in the strain, so the stresses give no reliable elastic constants. That can happen where a strain lets an open shell's orbitals or spins settle into another state, or where the crystal is near an instability."}, {"methods": ["small strains in a hybrid, on PBE0 in our DFT code"], "why": "It ran, and gave no value of this that we count. Its report says: There are no reliable elastic constants in PBE0. The different strains' stresses disagree too much to give reliable elastic constants."}, {"methods": ["small strains in a hybrid, on B3LYP in our DFT code"], "why": "It ran, and gave no value of this that we count. Its report says: Stiffness: a strain of about 1% moves atoms by up to 0.19 Å, too far for the stresses to be taken as linear in it, so there are no reliable elastic constants."}, {"methods": ["small strains in a hybrid, on r²SCANh in our DFT code"], "why": "It ran, and gave no value of this that we count. Its report says: There are no reliable elastic constants in r²SCANh. A strained cell lies 5.7 meV per atom lower than it would if its stress were linear in the strain, so the stresses give no reliable elastic constants. That can happen where a strain lets an open shell's orbitals or spins settle into another state, or where the crystal is near an instability."}, {"methods": ["quasi-harmonic phonons (functional: r2SCAN), on r²SCAN in our DFT code", "quasi-harmonic phonons (functional: PBEsol), on r²SCAN in our DFT code"], "why": "It ran, and gave no value of this that we count."}, {"methods": ["quasi-harmonic phonons in a learned potential (potential: PET-MAD), on r²SCAN in our DFT code"], "why": "Our set-up doesn't run it: PET-MAD learned from calculations without spin."}, {"methods": ["quasi-harmonic phonons in a learned potential (potential: PET-OMAD), on r²SCAN in our DFT code"], "why": "Our set-up doesn't run it: PET-OMAD learned from calculations without spin."}, {"methods": ["the RPA on the bulk modulus, on r²SCAN in our DFT code"], "why": "Our set-up doesn't run it: As it's set up here, it takes no magnet with little or no gap. In our tests two programs' moduli differed by 10% for Ni and for FePt, and by 20% for Fe. That goes by its ground state in r²SCAN, and not by the real crystal."}, {"methods": ["small strains, on revTPSS in VASP"], "why": "Our set-up doesn't run it: It has no ground state to start from. The electrons settled in another state when the bands were calculated."}, {"methods": ["small strains, on MS2 in VASP", "small strains, on OFR2 in VASP"], "why": "It ran, and gave no value of this that we count. Its report says: Stiffness: no result. A strained cell's calculation didn't finish."}]}